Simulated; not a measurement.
{"formula": "RhGe", "space_group": "Pnma", "property": "formation and cohesive energy", "units": {"formation energy": "eV per atom", "cohesive energy": "eV per atom"}, "notes": ["A measured enthalpy of formation is usually for about 298 K, and from the elements in their standard states. It includes zero-point motion and the heat that the compound and its elements take up from 0 K, which a calculated formation energy leaves out.", "The measured volume is a single paper's, mostly at room temperature, and other papers' can differ from it by 1 or 2%.", "The starting structure is a measured one from the Crystallography Open Database, with 8 atoms in the primitive cell.", "A method without structure_from relaxed the crystal itself. Its time sums all of its runs on this crystal, with any search of magnetic orders. A method with structure_from starts from that ground state, whose runs its time leaves out, and so does one with relaxed_again_from, which then relaxes the crystal by its own method. Runs on elements and free atoms, which many crystals share, are mostly left out too. Machines differ, so like runs' times can differ severalfold. K-points are counted before symmetry."], "measured": [{"quantity": "enthalpy of formation", "value": -0.59, "conditions": "by direct synthesis calorimetry, taken here to be of the form with space group Pnma", "source": "quoted by Habanyama, thesis, 2004"}, {"quantity": "cohesive energy", "value": 5.4, "conditions": "as an enthalpy, which we made from the first enthalpy of formation above and the elements' measured enthalpies of atomisation at 298 K", "source": "for the elements, Li, A Compendium of Geochemistry, 2000, Table I-2, mostly from the NBS tables of 1982; Cox et al., CODATA Key Values for Thermodynamics, 1989", "remark": "Vibrations, and the free atoms' spin–orbit coupling, usually put such a value below the cohesive energy that is calculated without them, most of all with light or with heavy elements."}], "calculated": {"learned potentials": [{"method": "MACE-MPA-0 (a learned potential that was trained on PBE), at its own relaxed structure and not DFT's", "program": "UPET 0.3.1; MACE 0.3.16; ASE 3.30", "values": {"formation energy": -0.569}, "minus_measured": {"formation energy": 0.021}, "vCPU_hours": 0.43, "longest_run": "The learned potentials MACE-MPA-0, PET-MAD, PET-OMat and PET-OMATPES, relaxation in each (78 atoms): 62 s on 4 vCPUs (AMD EPYC)", "time_is_shared_with": ["PET-MAD", "PET-OMATPES", "PET-OMat"]}, {"method": "PET-MAD (a learned potential that was trained on r²SCAN), at its own relaxed structure and not DFT's", "program": "UPET 0.3.1; MACE 0.3.16; ASE 3.30", "values": {"formation energy": -0.566}, "minus_measured": {"formation energy": 0.024}, "vCPU_hours": 0.43, "longest_run": "The learned potentials MACE-MPA-0, PET-MAD, PET-OMat and PET-OMATPES, relaxation in each (78 atoms): 62 s on 4 vCPUs (AMD EPYC)", "time_is_shared_with": ["PET-OMATPES", "PET-OMat", "MACE-MPA-0"]}, {"method": "PET-OMat (a learned potential that was trained on PBE), at its own relaxed structure and not DFT's", "program": "UPET 0.3.1; MACE 0.3.16; ASE 3.30", "values": {"formation energy": -0.533}, "minus_measured": {"formation energy": 0.057}, "vCPU_hours": 0.43, "longest_run": "The learned potentials MACE-MPA-0, PET-MAD, PET-OMat and PET-OMATPES, relaxation in each (78 atoms): 62 s on 4 vCPUs (AMD EPYC)", "time_is_shared_with": ["PET-MAD", "PET-OMATPES", "MACE-MPA-0"]}, {"method": "PET-OMATPES (a learned potential that was trained on r²SCAN), at its own relaxed structure and not DFT's", "program": "UPET 0.3.1; MACE 0.3.16; ASE 3.30", "values": {"formation energy": -0.564}, "minus_measured": {"formation energy": 0.026}, "vCPU_hours": 0.43, "longest_run": "The learned potentials MACE-MPA-0, PET-MAD, PET-OMat and PET-OMATPES, relaxation in each (78 atoms): 62 s on 4 vCPUs (AMD EPYC)", "time_is_shared_with": ["PET-MAD", "PET-OMat", "MACE-MPA-0"]}], "the local density approximation": [{"method": "LDA", "program": "our DFT code", "notes": ["Its PAW files were made for PBE, and in tests two programs' LDA formation energies typically differed by 0.01 eV per atom, and by 0.02 in oxides."], "values": {"formation energy": -0.587}, "minus_measured": {"formation energy": 0.003}, "volume_above_measured_percent": -3.1, "vCPU_hours": 0.13, "longest_run": "Our DFT code, LDA relaxation (8 atoms, 320 k-points, 7 steps): 35 s on 4 vCPUs (Intel Xeon)"}], "GGAs": [{"method": "AM05", "program": "VASP 6.6.1", "values": {"formation energy": -0.583}, "minus_measured": {"formation energy": 0.007}, "volume_above_measured_percent": -1.9}, {"method": "BLYP", "program": "our DFT code", "values": {"formation energy": -0.427}, "minus_measured": {"formation energy": 0.163}, "volume_above_measured_percent": 11.6, "vCPU_hours": 0.15, "longest_run": "Our DFT code, BLYP relaxation (8 atoms, 320 k-points, 8 steps): 42 s on 4 vCPUs (Intel Xeon)"}, {"method": "PBE", "program": "VASP 6.6.1", "values": {"formation energy": -0.531}, "minus_measured": {"formation energy": 0.059}, "volume_above_measured_percent": 3.2}, {"method": "PBE", "program": "our DFT code", "values": {"formation energy": -0.538}, "minus_measured": {"formation energy": 0.052}, "volume_above_measured_percent": 3.1, "vCPU_hours": 0.12, "longest_run": "Our DFT code, PBE relaxation (8 atoms, 320 k-points, 7 steps): 29 s on 4 vCPUs (Intel Xeon)"}, {"method": "PBEsol", "program": "our DFT code", "values": {"formation energy": -0.588}, "minus_measured": {"formation energy": 0.002}, "volume_above_measured_percent": -1.2, "vCPU_hours": 0.12, "longest_run": "Our DFT code, PBEsol relaxation (8 atoms, 320 k-points, 7 steps): 34 s on 4 vCPUs (Intel Xeon)"}, {"method": "PBEsol", "program": "VASP 6.6.1", "values": {"formation energy": -0.581}, "minus_measured": {"formation energy": 0.009}, "volume_above_measured_percent": -1.2}, {"method": "revPBE", "program": "our DFT code", "values": {"formation energy": -0.524}, "minus_measured": {"formation energy": 0.066}, "volume_above_measured_percent": 4.6, "vCPU_hours": 0.14, "longest_run": "Our DFT code, revPBE relaxation (8 atoms, 320 k-points, 7 steps): 34 s on 4 vCPUs (Intel Xeon)"}, {"method": "RPBE", "program": "our DFT code", "values": {"formation energy": -0.518}, "minus_measured": {"formation energy": 0.072}, "volume_above_measured_percent": 5.1, "vCPU_hours": 0.15, "longest_run": "Our DFT code, RPBE relaxation (8 atoms, 320 k-points, 7 steps): 35 s on 4 vCPUs (Intel Xeon)"}], "GGAs with dispersion forces": [{"method": "BEEF-vdW", "program": "VASP 6.6.1", "values": {"formation energy": -0.5}, "minus_measured": {"formation energy": 0.09}, "volume_above_measured_percent": 4.5}, {"method": "optB86b-vdW", "program": "VASP 6.6.1", "values": {"formation energy": -0.537}, "minus_measured": {"formation energy": 0.053}, "volume_above_measured_percent": 0.9}, {"method": "optB88-vdW", "program": "VASP 6.6.1", "values": {"formation energy": -0.501}, "minus_measured": {"formation energy": 0.089}, "volume_above_measured_percent": 3.8}, {"method": "PBE+D3", "program": "our DFT code", "values": {"formation energy": -0.584}, "minus_measured": {"formation energy": 0.006}, "volume_above_measured_percent": -0.6, "vCPU_hours": 0.14, "longest_run": "Our DFT code, PBE+D3 relaxation (8 atoms, 320 k-points, 7 steps): 35 s on 4 vCPUs (Intel Xeon)"}, {"method": "rev-vdW-DF2", "program": "VASP 6.6.1", "values": {"formation energy": -0.526}, "minus_measured": {"formation energy": 0.064}, "volume_above_measured_percent": 1.7}, {"method": "revPBE+D3", "program": "our DFT code", "values": {"formation energy": -0.616}, "minus_measured": {"formation energy": -0.026}, "volume_above_measured_percent": -2.4, "vCPU_hours": 0.15, "longest_run": "Our DFT code, revPBE+D3 relaxation (8 atoms, 320 k-points, 8 steps): 35 s on 4 vCPUs (Intel Xeon)"}, {"method": "rVV10", "program": "VASP 6.6.1", "values": {"formation energy": -0.465}, "minus_measured": {"formation energy": 0.125}, "volume_above_measured_percent": 6.7}, {"method": "vdW-DF-cx", "program": "VASP 6.6.1", "values": {"formation energy": -0.561}, "minus_measured": {"formation energy": 0.029}, "volume_above_measured_percent": -0.6}, {"method": "vdW-DF2", "program": "VASP 6.6.1", "values": {"formation energy": -0.371}, "minus_measured": {"formation energy": 0.219}, "volume_above_measured_percent": 16.8}, {"method": "vdW-DF3-opt2", "program": "VASP 6.6.1", "values": {"formation energy": -0.527}, "minus_measured": {"formation energy": 0.063}, "volume_above_measured_percent": 1.1}, {"method": "BEEF-vdW, with its ensemble's spread", "program": "VASP 6.6.1", "relaxed_again_from": "r²SCAN", "uncertainty_of_the_calculation": {"formation energy": 0.11}, "values": {"formation energy": -0.5}, "minus_measured": {"formation energy": 0.09}}], "meta-GGAs": [{"method": "LAK", "program": "VASP 6.6.1", "values": {"formation energy": -0.516}, "minus_measured": {"formation energy": 0.074}, "volume_above_measured_percent": 4.6}, {"method": "MS2", "program": "VASP 6.6.1", "values": {"formation energy": -0.607}, "minus_measured": {"formation energy": -0.017}, "volume_above_measured_percent": -1.9}, {"method": "OFR2", "program": "VASP 6.6.1", "notes": ["In our tests this functional took one or more elements, which it isn't run on, to energies that seem too low by over 0.1 eV per atom. A compound could do the same."], "values": {"formation energy": -0.539}, "minus_measured": {"formation energy": 0.051}, "volume_above_measured_percent": -0.5}, {"method": "revTPSS", "program": "VASP 6.6.1", "notes": ["In our tests this functional took one or more elements, which it isn't run on, to energies that seem too low by over 0.1 eV per atom. A compound could do the same."], "values": {"formation energy": -0.599}, "minus_measured": {"formation energy": -0.009}, "volume_above_measured_percent": -2.0}, {"method": "r²SCAN", "program": "our DFT code", "values": {"formation energy": -0.558, "cohesive energy": 5.22}, "minus_measured": {"formation energy": 0.032, "cohesive energy": -0.18}, "volume_above_measured_percent": 0.7, "vCPU_hours": 0.11, "longest_run": "Our DFT code, r²SCAN single point with band energies (8 atoms, 360 k-points, bands at 315 k-points): 38 s on 4 vCPUs (Intel Xeon Platinum 8259CL)"}, {"method": "r²SCAN", "program": "VASP 6.6.1", "values": {"formation energy": -0.561, "cohesive energy": 5.21}, "minus_measured": {"formation energy": 0.029, "cohesive energy": -0.19}, "volume_above_measured_percent": 0.6}, {"method": "r²SCAN", "program": "ABINIT 10.8.3", "values": {"formation energy": -0.546}, "minus_measured": {"formation energy": 0.044}, "volume_above_measured_percent": 1.3}, {"method": "r²SCAN+D3", "program": "our DFT code", "values": {"formation energy": -0.578}, "minus_measured": {"formation energy": 0.012}, "volume_above_measured_percent": -1.0, "vCPU_hours": 0.17, "longest_run": "Our DFT code, r²SCAN+D3 single point (8 atoms, 270 k-points, spin-polarised, light settings): 21 s on 4 vCPUs (Intel Xeon)"}, {"method": "r²SCAN+D4", "program": "our DFT code", "values": {"formation energy": -0.568}, "minus_measured": {"formation energy": 0.022}, "volume_above_measured_percent": -0.5, "vCPU_hours": 0.2, "longest_run": "Our DFT code, r²SCAN+D4 single point (8 atoms, 756 k-points): 25 s on 4 vCPUs (Intel Xeon)"}, {"method": "r²SCAN+rVV10", "program": "our DFT code", "values": {"formation energy": -0.57, "cohesive energy": 5.51}, "minus_measured": {"formation energy": 0.02, "cohesive energy": 0.11}, "volume_above_measured_percent": -0.5, "vCPU_hours": 0.18, "longest_run": "Our DFT code, r²SCAN+rVV10 single point (8 atoms, 756 k-points): 26 s on 4 vCPUs (Intel Xeon)"}, {"method": "r²SCAN-L", "program": "VASP 6.6.1", "notes": ["In our tests this functional took one or more elements, which it isn't run on, to energies that seem too low by over 0.1 eV per atom. A compound could do the same."], "values": {"formation energy": -0.497}, "minus_measured": {"formation energy": 0.093}, "volume_above_measured_percent": 2.7}, {"method": "SCAN", "program": "VASP 6.6.1", "values": {"formation energy": -0.66}, "minus_measured": {"formation energy": -0.07}, "volume_above_measured_percent": -1.3}], "hybrid functionals": [{"method": "B3LYP", "program": "our DFT code", "values": {"formation energy": -0.611}, "minus_measured": {"formation energy": -0.021}, "volume_above_measured_percent": 5.2, "vCPU_hours": 3.8, "longest_run": "Our DFT code, B3LYP single point (8 atoms, 108 k-points, spin-polarised): 6.0 min on 16 vCPUs (Intel Xeon)"}, {"method": "HSE06", "program": "our DFT code", "values": {"formation energy": -0.746}, "minus_measured": {"formation energy": -0.156}, "volume_above_measured_percent": -1.2, "vCPU_hours": 2.1, "longest_run": "Our DFT code, HSE06 relaxation (8 atoms, 108 k-points, 6 steps): 4.3 min on 16 vCPUs (Intel Xeon)"}, {"method": "HSE06", "program": "VASP 6.6.1", "values": {"formation energy": -0.704}, "minus_measured": {"formation energy": -0.114}, "volume_above_measured_percent": 0.0, "notes_on_the_results": {"notes": ["Its formation energy is from fcc Rh (space group Fm-3m, ferromagnetic in the lowest state that our search found in HSE06, unlike the real metal) and Ge (space group Fd-3m)."]}}, {"method": "HSE06+D3", "program": "our DFT code", "values": {"formation energy": -0.804}, "minus_measured": {"formation energy": -0.214}, "volume_above_measured_percent": -5.1, "vCPU_hours": 1.4, "longest_run": "Our DFT code, HSE06+D3 relaxation (8 atoms, 108 k-points, 6 steps): 2.0 min on 16 vCPUs (AMD EPYC)"}, {"method": "HSEsol", "program": "our DFT code", "values": {"formation energy": -0.771}, "minus_measured": {"formation energy": -0.181}, "volume_above_measured_percent": -3.5, "vCPU_hours": 1.8, "longest_run": "Our DFT code, HSEsol relaxation (8 atoms, 108 k-points, 6 steps): 3.0 min on 16 vCPUs (AMD EPYC)"}, {"method": "PBE0", "program": "our DFT code", "values": {"formation energy": -0.772}, "minus_measured": {"formation energy": -0.182}, "volume_above_measured_percent": -1.4, "vCPU_hours": 3.7, "longest_run": "Our DFT code, PBE0 relaxation (8 atoms, 108 k-points, 7 steps): 6.0 min on 16 vCPUs (Intel Xeon)"}, {"method": "r²SCAN0", "program": "our DFT code", "values": {"formation energy": -0.789}, "minus_measured": {"formation energy": -0.199}, "volume_above_measured_percent": -2.7, "vCPU_hours": 2.3, "longest_run": "Our DFT code, r²SCAN0 relaxation (8 atoms, 108 k-points, 6 steps): 2.6 min on 16 vCPUs (AMD EPYC)"}, {"method": "r²SCANh", "program": "our DFT code", "values": {"formation energy": -0.652}, "minus_measured": {"formation energy": -0.062}, "volume_above_measured_percent": -0.9, "vCPU_hours": 2.2, "longest_run": "Our DFT code, r²SCANh single point (8 atoms, 108 k-points, spin-polarised): 3.1 min on 16 vCPUs (Intel Xeon)"}], "the RPA": [{"method": "RPA", "program": "VASP 6.6.1", "structure_from": "r²SCAN", "uncertainty_of_the_calculation": {"formation energy": 0.03, "cohesive energy": 0.14}, "notes": ["The RPA's orbitals, r²SCAN's and not PBEsol's, were chosen here partly because they matched measured energies and volumes slightly better, in tests that may have included this crystal."], "values": {"formation energy": -0.53, "cohesive energy": 5.29}, "minus_measured": {"formation energy": 0.06, "cohesive energy": -0.11}}]}, "without_a_value": [{"methods": ["AFQMC on cohesion, on r²SCAN in our DFT code"], "why": "Our set-up doesn't run it: As it's set up here, AFQMC walks closed shells at one k-point, so it takes only an insulator without moments, and this crystal isn't one."}, {"methods": ["diffusion Monte Carlo on cohesion, on r²SCAN in our DFT code"], "why": "Our set-up doesn't run it: As it's set up here, diffusion Monte Carlo takes only an insulator without moments, and this crystal isn't one."}]}